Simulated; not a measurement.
{"formula": "Pb2VO2(SeO3)2Cl", "space_group": "P2_1", "property": "cell", "units": {"volume": "Å³ per atom", "a": "Å", "b": "Å", "c": "Å", "β": "degrees"}, "notes": ["The measured volume is a single paper's, mostly at room temperature, and other papers' can differ from it by 1 or 2%.", "A calculated cell leaves out zero-point and thermal expansion, unless its method names them.", "The starting structure is a measured one from the Crystallography Open Database, with 28 atoms in the primitive cell.", "The ground states with a U are in PBE+U (U = 2.4 eV on V).", "The measured cell has been carried to the calculated one's setting, which needn't be its paper's.", "A method without structure_from relaxed the crystal itself. Its time sums all of its runs on this crystal, with any search of magnetic orders. A method with structure_from starts from that ground state, whose runs its time leaves out, and so does one with relaxed_again_from, which then relaxes the crystal by its own method. Runs on elements and free atoms, which many crystals share, are mostly left out too. Machines differ, so like runs' times can differ severalfold. K-points are counted before symmetry."], "measured": [{"quantity": "volume", "value": 15.75, "conditions": "at an unlisted temperature", "source": "Cao et al., Inorganic Chemistry, 2014; COD 4340646"}, {"quantity": "a", "value": 8.333, "conditions": "at an unlisted temperature", "source": "Cao et al., Inorganic Chemistry, 2014; COD 4340646"}, {"quantity": "b", "value": 5.317, "conditions": "at an unlisted temperature", "source": "Cao et al., Inorganic Chemistry, 2014; COD 4340646"}, {"quantity": "c", "value": 10.71, "conditions": "at an unlisted temperature", "source": "Cao et al., Inorganic Chemistry, 2014; COD 4340646"}, {"quantity": "β", "value": 111.7, "conditions": "at an unlisted temperature", "source": "Cao et al., Inorganic Chemistry, 2014; COD 4340646"}], "calculated": {"the local density approximation": [{"method": "LDA", "program": "our DFT code", "values": {"volume": 14.73, "a": 8.158, "b": 5.209, "c": 10.421, "β": 111.35}, "minus_measured": {"volume": -1.02, "a": -0.175, "b": -0.108, "c": -0.289, "β": -0.35}, "volume_above_measured_percent": -6.4, "vCPU_hours": 0.53, "longest_run": "Our DFT code, LDA single point (28 atoms, 24 k-points, spin-polarised): 69 s on 4 vCPUs (Intel Xeon)"}], "GGAs": [{"method": "AM05", "program": "VASP 6.6.1", "values": {"volume": 16.16, "a": 8.488, "b": 5.304, "c": 10.87, "β": 112.44}, "minus_measured": {"volume": 0.41, "a": 0.155, "b": -0.013, "c": 0.16, "β": 0.74}, "volume_above_measured_percent": 2.6}, {"method": "BLYP", "program": "our DFT code", "values": {"volume": 17.87, "a": 8.815, "b": 5.44, "c": 11.356, "β": 113.24}, "minus_measured": {"volume": 2.12, "a": 0.482, "b": 0.123, "c": 0.646, "β": 1.54}, "volume_above_measured_percent": 13.5, "vCPU_hours": 0.72, "longest_run": "Our DFT code, BLYP relaxation (28 atoms, 12 k-points, 11 steps): 78 s on 4 vCPUs (Intel Xeon)"}, {"method": "PBE", "program": "VASP 6.6.1", "values": {"volume": 16.79, "a": 8.604, "b": 5.372, "c": 11.009, "β": 112.46}, "minus_measured": {"volume": 1.04, "a": 0.271, "b": 0.055, "c": 0.299, "β": 0.76}, "volume_above_measured_percent": 6.7}, {"method": "PBE", "program": "our DFT code", "values": {"volume": 16.79, "a": 8.604, "b": 5.37, "c": 11.012, "β": 112.49}, "minus_measured": {"volume": 1.04, "a": 0.271, "b": 0.053, "c": 0.302, "β": 0.79}, "volume_above_measured_percent": 6.6, "vCPU_hours": 0.62, "longest_run": "Our DFT code, PBE single point (28 atoms, 24 k-points, spin-polarised): 68 s on 4 vCPUs (Intel Xeon)"}, {"method": "PBEsol", "program": "our DFT code", "values": {"volume": 15.55, "a": 8.338, "b": 5.277, "c": 10.652, "β": 111.73}, "minus_measured": {"volume": -0.2, "a": 0.005, "b": -0.04, "c": -0.058, "β": 0.03}, "volume_above_measured_percent": -1.3, "vCPU_hours": 0.47, "longest_run": "Our DFT code, PBEsol relaxation (28 atoms, 12 k-points, 7 steps): 53 s on 4 vCPUs (Intel Xeon)"}, {"method": "PBEsol", "program": "VASP 6.6.1", "values": {"volume": 15.56, "a": 8.339, "b": 5.28, "c": 10.651, "β": 111.69}, "minus_measured": {"volume": -0.19, "a": 0.006, "b": -0.037, "c": -0.059, "β": -0.01}, "volume_above_measured_percent": -1.2}, {"method": "revPBE", "program": "our DFT code", "caution": "Some of these results are doubtful; see the notes after them.", "values": {"volume": 19.23, "a": 9.077, "b": 5.462, "c": 12.015, "β": 115.34}, "minus_measured": {"volume": 3.48, "a": 0.744, "b": 0.145, "c": 1.305, "β": 3.64}, "volume_above_measured_percent": 22.1, "vCPU_hours": 0.96, "longest_run": "Our DFT code, revPBE relaxation (28 atoms, 12 k-points, 16 steps): 1.9 min on 4 vCPUs (Intel Xeon)", "notes_on_the_results": {"notes": ["Its relaxation moved far from the starting structure, so its bonding may differ from the real crystal's."]}}, {"method": "RPBE", "program": "our DFT code", "caution": "Some of these results are doubtful; see the notes after them.", "values": {"volume": 19.76}, "minus_measured": {"volume": 4.01}, "volume_above_measured_percent": 25.5, "vCPU_hours": 0.93, "longest_run": "Our DFT code, RPBE relaxation (28 atoms, 12 k-points, 14 steps): 57 s on 4 vCPUs (Intel Xeon)", "notes_on_the_results": {"notes": ["Its relaxation moved far from the starting structure, so its bonding may differ from the real crystal's."]}}], "GGAs with dispersion forces": [{"method": "BEEF-vdW", "program": "VASP 6.6.1", "values": {"volume": 17.11, "a": 8.634, "b": 5.414, "c": 11.085, "β": 112.41}, "minus_measured": {"volume": 1.36, "a": 0.301, "b": 0.097, "c": 0.375, "β": 0.71}, "volume_above_measured_percent": 8.7}, {"method": "optB86b-vdW", "program": "VASP 6.6.1", "values": {"volume": 15.7, "a": 8.33, "b": 5.314, "c": 10.666, "β": 111.41}, "minus_measured": {"volume": -0.05, "a": -0.003, "b": -0.003, "c": -0.044, "β": -0.29}, "volume_above_measured_percent": -0.3}, {"method": "optB88-vdW", "program": "VASP 6.6.1", "values": {"volume": 15.88, "a": 8.367, "b": 5.335, "c": 10.704, "β": 111.46}, "minus_measured": {"volume": 0.13, "a": 0.034, "b": 0.018, "c": -0.006, "β": -0.24}, "volume_above_measured_percent": 0.9}, {"method": "PBE+D3", "program": "our DFT code", "caution": "Some of these results are doubtful; see the notes after them.", "values": {"volume": 16.0, "a": 8.42, "b": 5.334, "c": 10.717, "β": 111.47}, "minus_measured": {"volume": 0.25, "a": 0.087, "b": 0.017, "c": 0.007, "β": -0.23}, "volume_above_measured_percent": 1.6, "vCPU_hours": 0.64, "longest_run": "Our DFT code, PBE+D3 relaxation (28 atoms, 12 k-points, 12 steps): 80 s on 4 vCPUs (Intel Xeon)", "notes_on_the_results": {"notes": ["D3's coefficients change steeply with this crystal's size, which may have given it a false cell, energy, modulus or magnetic order."]}}, {"method": "rev-vdW-DF2", "program": "VASP 6.6.1", "values": {"volume": 15.78, "a": 8.354, "b": 5.32, "c": 10.687, "β": 111.49}, "minus_measured": {"volume": 0.03, "a": 0.021, "b": 0.003, "c": -0.023, "β": -0.21}, "volume_above_measured_percent": 0.2}, {"method": "revPBE+D3", "program": "our DFT code", "caution": "Some of these results are doubtful; see the notes after them.", "values": {"volume": 16.04, "a": 8.397, "b": 5.347, "c": 10.723, "β": 111.17}, "minus_measured": {"volume": 0.29, "a": 0.064, "b": 0.03, "c": 0.013, "β": -0.53}, "volume_above_measured_percent": 1.8, "vCPU_hours": 0.61, "longest_run": "Our DFT code, revPBE+D3 single point (28 atoms, 24 k-points, spin-polarised): 71 s on 4 vCPUs (Intel Xeon)", "notes_on_the_results": {"notes": ["D3's coefficients change steeply with this crystal's size, which may have given it a false cell, energy, modulus or magnetic order."]}}, {"method": "rVV10", "program": "VASP 6.6.1", "values": {"volume": 16.06, "a": 8.391, "b": 5.367, "c": 10.717, "β": 111.31}, "minus_measured": {"volume": 0.31, "a": 0.058, "b": 0.05, "c": 0.007, "β": -0.39}, "volume_above_measured_percent": 2.0}, {"method": "vdW-DF-cx", "program": "VASP 6.6.1", "values": {"volume": 15.52, "a": 8.293, "b": 5.294, "c": 10.627, "β": 111.36}, "minus_measured": {"volume": -0.23, "a": -0.04, "b": -0.023, "c": -0.083, "β": -0.34}, "volume_above_measured_percent": -1.4}, {"method": "vdW-DF2", "program": "VASP 6.6.1", "values": {"volume": 17.12, "a": 8.61, "b": 5.462, "c": 10.975, "β": 111.73}, "minus_measured": {"volume": 1.37, "a": 0.277, "b": 0.145, "c": 0.265, "β": 0.03}, "volume_above_measured_percent": 8.8}, {"method": "vdW-DF3-opt2", "program": "VASP 6.6.1", "values": {"volume": 15.64, "a": 8.324, "b": 5.307, "c": 10.647, "β": 111.43}, "minus_measured": {"volume": -0.11, "a": -0.009, "b": -0.01, "c": -0.063, "β": -0.27}, "volume_above_measured_percent": -0.7}], "meta-GGAs": [{"method": "LAK", "program": "VASP 6.6.1", "values": {"volume": 16.31, "a": 8.481, "b": 5.35, "c": 10.853, "β": 111.99}, "minus_measured": {"volume": 0.56, "a": 0.148, "b": 0.033, "c": 0.143, "β": 0.29}, "volume_above_measured_percent": 3.6}, {"method": "MS2", "program": "VASP 6.6.1", "values": {"volume": 15.79, "a": 8.404, "b": 5.282, "c": 10.762, "β": 112.23}, "minus_measured": {"volume": 0.04, "a": 0.071, "b": -0.035, "c": 0.052, "β": 0.53}, "volume_above_measured_percent": 0.3}, {"method": "revTPSS", "program": "VASP 6.6.1", "values": {"volume": 15.97, "a": 8.418, "b": 5.313, "c": 10.785, "β": 111.98}, "minus_measured": {"volume": 0.22, "a": 0.085, "b": -0.004, "c": 0.075, "β": 0.28}, "volume_above_measured_percent": 1.5}, {"method": "r²SCAN", "program": "our DFT code", "values": {"volume": 15.87, "a": 8.404, "b": 5.297, "c": 10.774, "β": 112.11}, "minus_measured": {"volume": 0.12, "a": 0.071, "b": -0.02, "c": 0.064, "β": 0.41}, "volume_above_measured_percent": 0.8, "vCPU_hours": 0.51, "longest_run": "Our DFT code, r²SCAN relaxation (28 atoms, 24 k-points, 12 steps): 25 s on 16 vCPUs (AMD EPYC)"}, {"method": "r²SCAN", "program": "VASP 6.6.1", "values": {"volume": 15.88, "a": 8.404, "b": 5.299, "c": 10.77, "β": 112.07}, "minus_measured": {"volume": 0.13, "a": 0.071, "b": -0.018, "c": 0.06, "β": 0.37}, "volume_above_measured_percent": 0.8}, {"method": "r²SCAN+D3", "program": "our DFT code", "values": {"volume": 15.52, "a": 8.313, "b": 5.277, "c": 10.666, "β": 111.74}, "minus_measured": {"volume": -0.23, "a": -0.02, "b": -0.04, "c": -0.044, "β": 0.04}, "volume_above_measured_percent": -1.4, "vCPU_hours": 0.47, "longest_run": "Our DFT code, r²SCAN+D3 relaxation (28 atoms, 24 k-points, 12 steps): 23 s on 16 vCPUs (AMD EPYC)"}, {"method": "r²SCAN+D4", "program": "our DFT code", "values": {"volume": 15.63, "a": 8.327, "b": 5.285, "c": 10.704, "β": 111.67}, "minus_measured": {"volume": -0.12, "a": -0.006, "b": -0.032, "c": -0.006, "β": -0.03}, "volume_above_measured_percent": -0.7, "vCPU_hours": 0.64, "longest_run": "Our DFT code, r²SCAN+D4 single point with band energies (28 atoms, 24 k-points, bands at 58 k-points): 34 s on 16 vCPUs (Intel Xeon)"}, {"method": "r²SCAN+rVV10", "program": "our DFT code", "values": {"volume": 15.42, "a": 8.291, "b": 5.27, "c": 10.634, "β": 111.68}, "minus_measured": {"volume": -0.33, "a": -0.042, "b": -0.047, "c": -0.076, "β": -0.02}, "volume_above_measured_percent": -2.1, "vCPU_hours": 0.59, "longest_run": "Our DFT code, r²SCAN+rVV10 relaxation (28 atoms, 24 k-points, 12 steps): 34 s on 16 vCPUs (AMD EPYC)"}, {"method": "SCAN", "program": "VASP 6.6.1", "values": {"volume": 15.71, "a": 8.375, "b": 5.284, "c": 10.722, "β": 111.99}, "minus_measured": {"volume": -0.04, "a": 0.042, "b": -0.033, "c": 0.012, "β": 0.29}, "volume_above_measured_percent": -0.2}], "functionals with a Hubbard U": [{"method": "PBE+U", "program": "our DFT code", "values": {"volume": 16.78, "a": 8.601, "b": 5.367, "c": 11.022, "β": 112.55}, "minus_measured": {"volume": 1.03, "a": 0.268, "b": 0.05, "c": 0.312, "β": 0.85}, "volume_above_measured_percent": 6.6, "vCPU_hours": 0.67, "longest_run": "Our DFT code, PBE+U relaxation (28 atoms, 24 k-points, 14 steps): 34 s on 16 vCPUs (AMD EPYC)"}], "hybrid functionals": [{"method": "B3LYP", "program": "our DFT code", "values": {"volume": 17.2, "a": 8.687, "b": 5.378, "c": 11.223, "β": 113.3}, "minus_measured": {"volume": 1.45, "a": 0.354, "b": 0.061, "c": 0.513, "β": 1.6}, "volume_above_measured_percent": 9.2, "vCPU_hours": 2.3, "longest_run": "Our DFT code, B3LYP single point with band energies (28 atoms, 30 k-points, bands at 2 k-points): 2.0 min on 32 vCPUs (Intel Xeon)"}, {"method": "HSE06", "program": "our DFT code", "values": {"volume": 16.37, "a": 8.515, "b": 5.314, "c": 10.99, "β": 112.87}, "minus_measured": {"volume": 0.62, "a": 0.182, "b": -0.003, "c": 0.28, "β": 1.17}, "volume_above_measured_percent": 3.9, "vCPU_hours": 2.2, "longest_run": "Our DFT code, HSE06 single point with band energies (28 atoms, 30 k-points, bands at 4 k-points): 97 s on 32 vCPUs (Intel Xeon)"}, {"method": "HSE06+D3", "program": "our DFT code", "values": {"volume": 15.34, "a": 8.266, "b": 5.26, "c": 10.628, "β": 111.67}, "minus_measured": {"volume": -0.41, "a": -0.067, "b": -0.057, "c": -0.082, "β": -0.03}, "volume_above_measured_percent": -2.6, "vCPU_hours": 1.4, "longest_run": "Our DFT code, HSE06+D3 relaxation (28 atoms, 12 k-points, 10 steps): 93 s on 16 vCPUs (AMD EPYC)"}, {"method": "HSEsol", "program": "our DFT code", "values": {"volume": 15.44, "a": 8.332, "b": 5.242, "c": 10.697, "β": 112.27}, "minus_measured": {"volume": -0.31, "a": -0.001, "b": -0.075, "c": -0.013, "β": 0.57}, "volume_above_measured_percent": -1.9, "vCPU_hours": 6.3, "longest_run": "Our DFT code, HSEsol relaxation (28 atoms, 12 k-points, 8 steps): 17 min on 16 vCPUs (AMD EPYC)"}, {"method": "PBE0", "program": "our DFT code", "values": {"volume": 16.32, "a": 8.504, "b": 5.311, "c": 10.977, "β": 112.85}, "minus_measured": {"volume": 0.57, "a": 0.171, "b": -0.006, "c": 0.267, "β": 1.15}, "volume_above_measured_percent": 3.6, "vCPU_hours": 2.3, "longest_run": "Our DFT code, PBE0 single point with band energies (28 atoms, 30 k-points, bands at 4 k-points): 2.2 min on 32 vCPUs (Intel Xeon)"}, {"method": "r²SCAN0", "program": "our DFT code", "values": {"volume": 15.74, "a": 8.384, "b": 5.269, "c": 10.792, "β": 112.43}, "minus_measured": {"volume": -0.01, "a": 0.051, "b": -0.048, "c": 0.082, "β": 0.73}, "volume_above_measured_percent": 0.0, "vCPU_hours": 1.5, "longest_run": "Our DFT code, r²SCAN0 relaxation (28 atoms, 12 k-points, 10 steps): 1.7 min on 16 vCPUs (AMD EPYC)"}, {"method": "r²SCANh", "program": "our DFT code", "values": {"volume": 15.82, "a": 8.397, "b": 5.285, "c": 10.783, "β": 112.26}, "minus_measured": {"volume": 0.07, "a": 0.064, "b": -0.032, "c": 0.073, "β": 0.56}, "volume_above_measured_percent": 0.5, "vCPU_hours": 1.8, "longest_run": "Our DFT code, r²SCANh single point with band energies (28 atoms, 30 k-points, bands at 3 k-points): 3.2 min on 16 vCPUs (AMD EPYC)"}]}, "without_a_value": [{"methods": ["r²SCAN in ABINIT"]}, {"methods": ["r²SCAN-L in VASP"], "why": "Our set-up doesn't run it."}, {"methods": ["OFR2 in VASP"], "why": "Our set-up doesn't run it."}]}